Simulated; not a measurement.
{"formula": "Pd3Pb", "space_group": "Pm-3m", "property": "cell", "units": {"volume": "Å³ per atom", "a": "Å"}, "notes": ["The measured volume is a single paper's, mostly at room temperature, and other papers' can differ from it by 1 or 2%.", "A calculated cell leaves out zero-point and thermal expansion, unless its method names them.", "The starting structure is a measured one from the Crystallography Open Database, with 4 atoms in the primitive cell.", "A method without structure_from relaxed the crystal itself. Its time sums all of its runs on this crystal, with any search of magnetic orders. A method with structure_from starts from that ground state, whose runs its time leaves out, and so does one with relaxed_again_from, which then relaxes the crystal by its own method. Runs on elements and free atoms, which many crystals share, are mostly left out too. Machines differ, so like runs' times can differ severalfold. K-points are counted before symmetry."], "measured": [{"quantity": "volume", "value": 16.17, "conditions": "at an unlisted temperature", "source": "Zeitschrift für Metallkunde 37, 137, 1946; COD 1538795", "remark": "Cells that old were often given in kX units, and so may be 0.2% too short."}, {"quantity": "a", "value": 4.014, "conditions": "at an unlisted temperature", "source": "Zeitschrift für Metallkunde 37, 137, 1946; COD 1538795"}], "calculated": {"learned potentials": [{"method": "MACE-MPA-0 (a learned potential that was trained on PBE), at its own relaxed structure and not DFT's", "program": "UPET 0.3.1; MACE 0.3.16; ASE 3.30", "calculation": "a look by learned potentials", "values": {"volume": 17.48}, "minus_measured": {"volume": 1.31}, "vCPU_hours": 0.42, "longest_run": "The learned potentials MACE-MPA-0, PET-MAD, PET-OMat and PET-OMATPES, relaxation in each (12 atoms): 42 s on 4 vCPUs (AMD EPYC)", "time_is_shared_with": ["PET-MAD", "PET-OMATPES", "PET-OMat"]}, {"method": "PET-MAD (a learned potential that was trained on r²SCAN), at its own relaxed structure and not DFT's", "program": "UPET 0.3.1; MACE 0.3.16; ASE 3.30", "calculation": "a look by learned potentials", "values": {"volume": 16.98}, "minus_measured": {"volume": 0.81}, "vCPU_hours": 0.42, "longest_run": "The learned potentials MACE-MPA-0, PET-MAD, PET-OMat and PET-OMATPES, relaxation in each (12 atoms): 42 s on 4 vCPUs (AMD EPYC)", "time_is_shared_with": ["PET-OMATPES", "PET-OMat", "MACE-MPA-0"]}, {"method": "PET-OMat (a learned potential that was trained on PBE), at its own relaxed structure and not DFT's", "program": "UPET 0.3.1; MACE 0.3.16; ASE 3.30", "calculation": "a look by learned potentials", "values": {"volume": 17.38}, "minus_measured": {"volume": 1.21}, "vCPU_hours": 0.42, "longest_run": "The learned potentials MACE-MPA-0, PET-MAD, PET-OMat and PET-OMATPES, relaxation in each (12 atoms): 42 s on 4 vCPUs (AMD EPYC)", "time_is_shared_with": ["PET-MAD", "PET-OMATPES", "MACE-MPA-0"]}, {"method": "PET-OMATPES (a learned potential that was trained on r²SCAN), at its own relaxed structure and not DFT's", "program": "UPET 0.3.1; MACE 0.3.16; ASE 3.30", "calculation": "a look by learned potentials", "values": {"volume": 16.95}, "minus_measured": {"volume": 0.78}, "vCPU_hours": 0.42, "longest_run": "The learned potentials MACE-MPA-0, PET-MAD, PET-OMat and PET-OMATPES, relaxation in each (12 atoms): 42 s on 4 vCPUs (AMD EPYC)", "time_is_shared_with": ["PET-MAD", "PET-OMat", "MACE-MPA-0"]}], "the local density approximation": [{"method": "LDA", "program": "our DFT code", "values": {"volume": 15.99, "a": 3.999}, "minus_measured": {"volume": -0.18, "a": -0.015}, "volume_above_measured_percent": -1.1, "vCPU_hours": 0.049, "longest_run": "Our DFT code, LDA relaxation (4 atoms, 3,456 k-points, 4 steps): 7 s on 4 vCPUs (AMD EPYC)"}], "GGAs": [{"method": "AM05", "program": "VASP 6.6.1", "values": {"volume": 16.4, "a": 4.033}, "minus_measured": {"volume": 0.23, "a": 0.019}, "volume_above_measured_percent": 1.5}, {"method": "BLYP", "program": "our DFT code", "values": {"volume": 18.68, "a": 4.212}, "minus_measured": {"volume": 2.51, "a": 0.198}, "volume_above_measured_percent": 15.5, "vCPU_hours": 0.046, "longest_run": "Our DFT code, BLYP relaxation (4 atoms, 2,916 k-points, 4 steps): 9 s on 4 vCPUs (AMD EPYC)"}, {"method": "PBE", "program": "VASP 6.6.1", "values": {"volume": 17.38, "a": 4.112}, "minus_measured": {"volume": 1.21, "a": 0.098}, "volume_above_measured_percent": 7.5}, {"method": "PBE", "program": "our DFT code", "values": {"volume": 17.37, "a": 4.111}, "minus_measured": {"volume": 1.2, "a": 0.097}, "volume_above_measured_percent": 7.4, "vCPU_hours": 0.043, "longest_run": "Our DFT code, PBE relaxation (4 atoms, 9×9×9 k-mesh, 4 steps): 6 s on 4 vCPUs (AMD EPYC)"}, {"method": "PBEsol", "program": "our DFT code", "values": {"volume": 16.45, "a": 4.037}, "minus_measured": {"volume": 0.28, "a": 0.023}, "volume_above_measured_percent": 1.7, "vCPU_hours": 0.043, "longest_run": "Our DFT code, PBEsol relaxation (4 atoms, 3,456 k-points, 2 steps): 8 s on 4 vCPUs (AMD EPYC)"}, {"method": "PBEsol", "program": "VASP 6.6.1", "values": {"volume": 16.46, "a": 4.038}, "minus_measured": {"volume": 0.29, "a": 0.024}, "volume_above_measured_percent": 1.8}, {"method": "revPBE", "program": "our DFT code", "values": {"volume": 17.74, "a": 4.14}, "minus_measured": {"volume": 1.57, "a": 0.126}, "volume_above_measured_percent": 9.7, "vCPU_hours": 0.041, "longest_run": "Our DFT code, revPBE single point with band energies (4 atoms, 686 k-points, bands at 344 k-points): 7 s on 4 vCPUs (AMD EPYC)"}, {"method": "RPBE", "program": "our DFT code", "values": {"volume": 17.9, "a": 4.152}, "minus_measured": {"volume": 1.73, "a": 0.138}, "volume_above_measured_percent": 10.7, "vCPU_hours": 0.043, "longest_run": "Our DFT code, RPBE single point with band energies (4 atoms, 686 k-points, bands at 344 k-points): 7 s on 4 vCPUs (AMD EPYC)"}], "GGAs with dispersion forces": [{"method": "BEEF-vdW", "program": "VASP 6.6.1", "values": {"volume": 17.94, "a": 4.156}, "minus_measured": {"volume": 1.77, "a": 0.142}, "volume_above_measured_percent": 11.0}, {"method": "optB86b-vdW", "program": "VASP 6.6.1", "values": {"volume": 16.9, "a": 4.074}, "minus_measured": {"volume": 0.73, "a": 0.06}, "volume_above_measured_percent": 4.5}, {"method": "optB88-vdW", "program": "VASP 6.6.1", "values": {"volume": 17.36, "a": 4.11}, "minus_measured": {"volume": 1.19, "a": 0.096}, "volume_above_measured_percent": 7.4}, {"method": "PBE+D3", "program": "our DFT code", "values": {"volume": 16.63, "a": 4.052}, "minus_measured": {"volume": 0.46, "a": 0.038}, "volume_above_measured_percent": 2.8, "vCPU_hours": 0.052, "longest_run": "Our DFT code, PBE+D3 relaxation (4 atoms, 3,456 k-points, 3 steps): 10 s on 4 vCPUs (AMD EPYC)"}, {"method": "rev-vdW-DF2", "program": "VASP 6.6.1", "values": {"volume": 16.98, "a": 4.08}, "minus_measured": {"volume": 0.81, "a": 0.066}, "volume_above_measured_percent": 5.0}, {"method": "revPBE+D3", "program": "our DFT code", "values": {"volume": 16.32, "a": 4.026}, "minus_measured": {"volume": 0.15, "a": 0.012}, "volume_above_measured_percent": 0.9, "vCPU_hours": 0.043, "longest_run": "Our DFT code, revPBE+D3 single point with band energies (4 atoms, 686 k-points, bands at 385 k-points): 8 s on 4 vCPUs (AMD EPYC)"}, {"method": "rVV10", "program": "VASP 6.6.1", "values": {"volume": 17.88, "a": 4.151}, "minus_measured": {"volume": 1.71, "a": 0.137}, "volume_above_measured_percent": 10.6}, {"method": "vdW-DF-cx", "program": "VASP 6.6.1", "values": {"volume": 16.58, "a": 4.048}, "minus_measured": {"volume": 0.41, "a": 0.034}, "volume_above_measured_percent": 2.6}, {"method": "vdW-DF2", "program": "VASP 6.6.1", "values": {"volume": 19.58, "a": 4.279}, "minus_measured": {"volume": 3.41, "a": 0.265}, "volume_above_measured_percent": 21.1}, {"method": "vdW-DF3-opt2", "program": "VASP 6.6.1", "values": {"volume": 16.91, "a": 4.074}, "minus_measured": {"volume": 0.74, "a": 0.06}, "volume_above_measured_percent": 4.6}], "meta-GGAs": [{"method": "LAK", "program": "VASP 6.6.1", "values": {"volume": 18.54, "a": 4.201}, "minus_measured": {"volume": 2.37, "a": 0.187}, "volume_above_measured_percent": 14.7}, {"method": "MS2", "program": "VASP 6.6.1", "values": {"volume": 16.44, "a": 4.036}, "minus_measured": {"volume": 0.27, "a": 0.022}, "volume_above_measured_percent": 1.7}, {"method": "OFR2", "program": "VASP 6.6.1", "values": {"volume": 16.56, "a": 4.046}, "minus_measured": {"volume": 0.39, "a": 0.032}, "volume_above_measured_percent": 2.4}, {"method": "revTPSS", "program": "VASP 6.6.1", "values": {"volume": 16.44, "a": 4.036}, "minus_measured": {"volume": 0.27, "a": 0.022}, "volume_above_measured_percent": 1.7}, {"method": "r²SCAN", "program": "our DFT code", "values": {"volume": 16.87, "a": 4.071}, "minus_measured": {"volume": 0.7, "a": 0.057}, "volume_above_measured_percent": 4.3, "vCPU_hours": 0.054, "longest_run": "Our DFT code, r²SCAN relaxation (4 atoms, 9×9×9 k-mesh, 5 steps): 9 s on 4 vCPUs (AMD EPYC)"}, {"method": "r²SCAN", "program": "VASP 6.6.1", "values": {"volume": 16.92, "a": 4.075}, "minus_measured": {"volume": 0.75, "a": 0.061}, "volume_above_measured_percent": 4.6}, {"method": "r²SCAN", "program": "ABINIT 10.8.3", "values": {"volume": 17.03, "a": 4.084}, "minus_measured": {"volume": 0.86, "a": 0.07}, "volume_above_measured_percent": 5.3}, {"method": "r²SCAN+D3", "program": "our DFT code", "values": {"volume": 16.55, "a": 4.045}, "minus_measured": {"volume": 0.38, "a": 0.031}, "volume_above_measured_percent": 2.3, "vCPU_hours": 0.054, "longest_run": "Our DFT code, r²SCAN+D3 relaxation (4 atoms, 3,456 k-points, 2 steps): 9 s on 4 vCPUs (AMD EPYC)"}, {"method": "r²SCAN+D4", "program": "our DFT code", "values": {"volume": 16.71, "a": 4.059}, "minus_measured": {"volume": 0.54, "a": 0.045}, "volume_above_measured_percent": 3.4, "vCPU_hours": 0.046, "longest_run": "Our DFT code, r²SCAN+D4 relaxation (4 atoms, 3,456 k-points, 2 steps): 10 s on 4 vCPUs (AMD EPYC)"}, {"method": "r²SCAN+rVV10", "program": "our DFT code", "values": {"volume": 16.6, "a": 4.05}, "minus_measured": {"volume": 0.43, "a": 0.036}, "volume_above_measured_percent": 2.7, "vCPU_hours": 0.071, "longest_run": "Our DFT code, r²SCAN+rVV10 single point with band energies (4 atoms, 686 k-points, bands at 385 k-points): 10 s on 4 vCPUs (AMD EPYC)"}, {"method": "r²SCAN-L", "program": "VASP 6.6.1", "values": {"volume": 17.33, "a": 4.108}, "minus_measured": {"volume": 1.16, "a": 0.094}, "volume_above_measured_percent": 7.2}, {"method": "SCAN", "program": "VASP 6.6.1", "values": {"volume": 16.71, "a": 4.058}, "minus_measured": {"volume": 0.54, "a": 0.044}, "volume_above_measured_percent": 3.3}], "hybrid functionals": [{"method": "B3LYP", "program": "our DFT code", "values": {"volume": 17.94, "a": 4.156}, "minus_measured": {"volume": 1.77, "a": 0.142}, "volume_above_measured_percent": 11.0, "vCPU_hours": 1.1, "longest_run": "Our DFT code, B3LYP single point (4 atoms, 500 k-points, spin-polarised): 81 s on 16 vCPUs (Intel Xeon)"}, {"method": "HSE06", "program": "our DFT code", "values": {"volume": 16.79, "a": 4.065}, "minus_measured": {"volume": 0.62, "a": 0.051}, "volume_above_measured_percent": 3.8, "vCPU_hours": 0.99, "longest_run": "Our DFT code, HSE06 relaxation (4 atoms, 500 k-points, 4 steps): 77 s on 16 vCPUs (AMD EPYC)"}, {"method": "HSE06", "program": "VASP 6.6.1", "values": {"volume": 16.9, "a": 4.073}, "minus_measured": {"volume": 0.73, "a": 0.059}, "volume_above_measured_percent": 4.5}, {"method": "HSE06+D3", "program": "our DFT code", "values": {"volume": 15.89, "a": 3.99}, "minus_measured": {"volume": -0.28, "a": -0.024}, "volume_above_measured_percent": -1.8, "vCPU_hours": 0.73, "longest_run": "Our DFT code, HSE06+D3 relaxation (4 atoms, 500 k-points, 5 steps): 70 s on 16 vCPUs (AMD EPYC)"}, {"method": "HSEsol", "program": "our DFT code", "values": {"volume": 16.22, "a": 4.018}, "minus_measured": {"volume": 0.05, "a": 0.004}, "volume_above_measured_percent": 0.3, "vCPU_hours": 0.79, "longest_run": "Our DFT code, HSEsol relaxation (4 atoms, 500 k-points, 5 steps): 76 s on 16 vCPUs (AMD EPYC)"}, {"method": "PBE0", "program": "our DFT code", "values": {"volume": 16.8, "a": 4.065}, "minus_measured": {"volume": 0.63, "a": 0.051}, "volume_above_measured_percent": 3.9, "vCPU_hours": 1.5, "longest_run": "Our DFT code, PBE0 single point (4 atoms, 500 k-points, spin-polarised): 2.0 min on 16 vCPUs (Intel Xeon)"}, {"method": "r²SCAN0", "program": "our DFT code", "values": {"volume": 16.58, "a": 4.047}, "minus_measured": {"volume": 0.41, "a": 0.033}, "volume_above_measured_percent": 2.5, "vCPU_hours": 1.2, "longest_run": "Our DFT code, r²SCAN0 relaxation (4 atoms, 500 k-points, 5 steps): 1.9 min on 16 vCPUs (AMD EPYC)"}, {"method": "r²SCANh", "program": "our DFT code", "values": {"volume": 16.74, "a": 4.061}, "minus_measured": {"volume": 0.57, "a": 0.047}, "volume_above_measured_percent": 3.5, "vCPU_hours": 1.2, "longest_run": "Our DFT code, r²SCANh single point (4 atoms, 500 k-points, spin-polarised): 1.9 min on 16 vCPUs (Intel Xeon)"}]}}